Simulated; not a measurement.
{"formula": "CdCr2S4", "space_group": "Fd-3m", "property": "cell", "units": {"volume": "Å³ per atom", "a": "Å"}, "notes": ["The measured volume is a single paper's, mostly at room temperature, and other papers' can differ from it by 1 or 2%.", "A calculated cell leaves out zero-point and thermal expansion, unless its method names them.", "The starting structure is a measured one from the Crystallography Open Database, with 14 atoms in the primitive cell.", "The ground states with a U are in PBE+U (U = 2.8 eV on Cr).", "Each ground state has the lowest of a few collinear magnetic orders, which needn't be the real crystal's.", "A method without structure_from relaxed the crystal itself. Its time sums all of its runs on this crystal, with any search of magnetic orders. A method with structure_from starts from that ground state, whose runs its time leaves out, and so does one with relaxed_again_from, which then relaxes the crystal by its own method. Runs on elements and free atoms, which many crystals share, are mostly left out too. Machines differ, so like runs' times can differ severalfold. K-points are counted before symmetry."], "caution": "Some of these results are doubtful; see the notes after them.", "measured": [{"quantity": "volume", "value": 19.05, "conditions": "at an unlisted temperature", "source": "Physik (Berlin) 180, 244, 1992; COD 1541138"}, {"quantity": "a", "value": 10.217, "conditions": "at an unlisted temperature", "source": "Physik (Berlin) 180, 244, 1992; COD 1541138"}], "calculated": {"the local density approximation": [{"method": "LDA", "program": "our DFT code", "values": {"volume": 17.95, "a": 10.017}, "minus_measured": {"volume": -1.1, "a": -0.2}, "volume_above_measured_percent": -5.7, "magnetic_order": "antiferromagnetic", "vCPU_hours": 3.2, "longest_run": "Our DFT code, LDA single point with band energies (28 atoms, 216 k-points, bands at 46 k-points, spin-polarised): 3.1 min on 16 vCPUs (AMD EPYC)"}], "GGAs": [{"method": "AM05", "program": "VASP 6.6.1", "values": {"volume": 18.76, "a": 10.166}, "minus_measured": {"volume": -0.29, "a": -0.051}, "volume_above_measured_percent": -1.5, "magnetic_order": "ferromagnetic"}, {"method": "BLYP", "program": "our DFT code", "values": {"volume": 20.69, "a": 10.503}, "minus_measured": {"volume": 1.64, "a": 0.286}, "volume_above_measured_percent": 8.6, "magnetic_order": "ferromagnetic", "vCPU_hours": 0.89, "longest_run": "Our DFT code, BLYP relaxation (28 atoms, 25 k-points, spin-polarised, 4 steps): 72 s on 16 vCPUs (AMD EPYC)"}, {"method": "PBE", "program": "VASP 6.6.1", "values": {"volume": 19.6, "a": 10.314}, "minus_measured": {"volume": 0.55, "a": 0.097}, "volume_above_measured_percent": 2.9, "magnetic_order": "ferromagnetic"}, {"method": "PBE", "program": "our DFT code", "values": {"volume": 19.57, "a": 10.309}, "minus_measured": {"volume": 0.52, "a": 0.092}, "volume_above_measured_percent": 2.7, "magnetic_order": "ferromagnetic", "vCPU_hours": 0.38, "longest_run": "Our DFT code, PBE single point (28 atoms, 108 k-points, spin-polarised): 31 s on 16 vCPUs (Intel Xeon)"}, {"method": "PBEsol", "program": "our DFT code", "values": {"volume": 18.67, "a": 10.15}, "minus_measured": {"volume": -0.38, "a": -0.067}, "volume_above_measured_percent": -2.0, "magnetic_order": "ferromagnetic", "vCPU_hours": 1.5, "longest_run": "Our DFT code, PBEsol relaxation (28 atoms, 32 k-points, spin-polarised, 5 steps): 94 s on 16 vCPUs (Intel Xeon)"}, {"method": "PBEsol", "program": "VASP 6.6.1", "values": {"volume": 18.69, "a": 10.153}, "minus_measured": {"volume": -0.36, "a": -0.064}, "volume_above_measured_percent": -1.9, "magnetic_order": "ferromagnetic, undecided"}, {"method": "revPBE", "program": "our DFT code", "values": {"volume": 20.07, "a": 10.398}, "minus_measured": {"volume": 1.02, "a": 0.181}, "volume_above_measured_percent": 5.4, "magnetic_order": "ferromagnetic", "vCPU_hours": 0.72, "longest_run": "Our DFT code, revPBE relaxation (28 atoms, 25 k-points, spin-polarised, 4 steps): 55 s on 16 vCPUs (AMD EPYC)"}, {"method": "RPBE", "program": "our DFT code", "values": {"volume": 20.26, "a": 10.43}, "minus_measured": {"volume": 1.21, "a": 0.213}, "volume_above_measured_percent": 6.4, "magnetic_order": "ferromagnetic", "vCPU_hours": 0.85, "longest_run": "Our DFT code, RPBE relaxation (28 atoms, 25 k-points, spin-polarised, 4 steps): 71 s on 16 vCPUs (Intel Xeon)"}], "GGAs with dispersion forces": [{"method": "BEEF-vdW", "program": "VASP 6.6.1", "values": {"volume": 19.98, "a": 10.381}, "minus_measured": {"volume": 0.93, "a": 0.164}, "volume_above_measured_percent": 4.9, "magnetic_order": "ferromagnetic"}, {"method": "optB86b-vdW", "program": "VASP 6.6.1", "values": {"volume": 19.17, "a": 10.24}, "minus_measured": {"volume": 0.12, "a": 0.023}, "volume_above_measured_percent": 0.7, "magnetic_order": "ferromagnetic"}, {"method": "optB88-vdW", "program": "VASP 6.6.1", "values": {"volume": 19.51, "a": 10.3}, "minus_measured": {"volume": 0.46, "a": 0.083}, "volume_above_measured_percent": 2.5, "magnetic_order": "ferromagnetic"}, {"method": "PBE+D3", "program": "our DFT code", "caution": "Some of these results are doubtful; see the notes after them.", "values": {"volume": 18.81, "a": 10.175}, "minus_measured": {"volume": -0.24, "a": -0.042}, "volume_above_measured_percent": -1.2, "magnetic_order": "ferromagnetic", "vCPU_hours": 0.96, "longest_run": "Our DFT code, PBE+D3 single point (28 atoms, 108 k-points, spin-polarised): 62 s on 16 vCPUs (Intel Xeon)"}, {"method": "rev-vdW-DF2", "program": "VASP 6.6.1", "values": {"volume": 19.21, "a": 10.246}, "minus_measured": {"volume": 0.16, "a": 0.029}, "volume_above_measured_percent": 0.9, "magnetic_order": "ferromagnetic"}, {"method": "revPBE+D3", "program": "our DFT code", "caution": "Some of these results are doubtful; see the notes after them.", "values": {"volume": 18.64, "a": 10.144}, "minus_measured": {"volume": -0.41, "a": -0.073}, "volume_above_measured_percent": -2.1, "magnetic_order": "ferromagnetic", "vCPU_hours": 0.64, "longest_run": "Our DFT code, revPBE+D3 relaxation (14 atoms, 4×4×4 k-mesh, spin-polarised, 8 steps): 48 s on 4 vCPUs (Intel Xeon)"}, {"method": "rVV10", "program": "VASP 6.6.1", "values": {"volume": 19.84, "a": 10.357}, "minus_measured": {"volume": 0.79, "a": 0.14}, "volume_above_measured_percent": 4.2, "magnetic_order": "ferromagnetic, undecided"}, {"method": "vdW-DF-cx", "program": "VASP 6.6.1", "values": {"volume": 18.93, "a": 10.196}, "minus_measured": {"volume": -0.12, "a": -0.021}, "volume_above_measured_percent": -0.6, "magnetic_order": "ferromagnetic"}, {"method": "vdW-DF2", "program": "VASP 6.6.1", "values": {"volume": 21.08, "a": 10.569}, "minus_measured": {"volume": 2.03, "a": 0.352}, "volume_above_measured_percent": 10.7, "magnetic_order": "ferromagnetic"}, {"method": "vdW-DF3-opt2", "program": "VASP 6.6.1", "values": {"volume": 19.1, "a": 10.227}, "minus_measured": {"volume": 0.05, "a": 0.01}, "volume_above_measured_percent": 0.3, "magnetic_order": "ferromagnetic"}], "meta-GGAs": [{"method": "LAK", "program": "VASP 6.6.1", "values": {"volume": 20.23, "a": 10.425}, "minus_measured": {"volume": 1.18, "a": 0.208}, "volume_above_measured_percent": 6.2, "magnetic_order": "ferromagnetic"}, {"method": "MS2", "program": "VASP 6.6.1", "values": {"volume": 19.36, "a": 10.273}, "minus_measured": {"volume": 0.31, "a": 0.056}, "volume_above_measured_percent": 1.6, "magnetic_order": "ferromagnetic"}, {"method": "OFR2", "program": "VASP 6.6.1", "values": {"volume": 18.98, "a": 10.206}, "minus_measured": {"volume": -0.07, "a": -0.011}, "volume_above_measured_percent": -0.3, "magnetic_order": "ferromagnetic"}, {"method": "revTPSS", "program": "VASP 6.6.1", "values": {"volume": 19.34, "a": 10.27}, "minus_measured": {"volume": 0.29, "a": 0.053}, "volume_above_measured_percent": 1.6, "magnetic_order": "ferromagnetic"}, {"method": "r²SCAN", "program": "our DFT code", "values": {"volume": 19.42, "a": 10.284}, "minus_measured": {"volume": 0.37, "a": 0.067}, "volume_above_measured_percent": 2.0, "magnetic_order": "ferromagnetic", "vCPU_hours": 0.92, "longest_run": "Our DFT code, r²SCAN relaxation (28 atoms, 25 k-points, spin-polarised, 4 steps): 78 s on 16 vCPUs (Intel Xeon)"}, {"method": "r²SCAN", "program": "VASP 6.6.1", "values": {"volume": 19.42, "a": 10.284}, "minus_measured": {"volume": 0.37, "a": 0.067}, "volume_above_measured_percent": 2.0, "magnetic_order": "ferromagnetic"}, {"method": "r²SCAN", "program": "ABINIT 10.8.3", "values": {"volume": 19.46, "a": 10.291}, "minus_measured": {"volume": 0.41, "a": 0.074}, "volume_above_measured_percent": 2.2, "magnetic_order": "ferromagnetic"}, {"method": "r²SCAN+D3", "program": "our DFT code", "caution": "Some of these results are doubtful; see the notes after them.", "values": {"volume": 19.09, "a": 10.225}, "minus_measured": {"volume": 0.04, "a": 0.008}, "volume_above_measured_percent": 0.2, "magnetic_order": "ferromagnetic", "vCPU_hours": 1.1, "longest_run": "Our DFT code, r²SCAN+D3 relaxation (28 atoms, 25 k-points, spin-polarised, 4 steps): 78 s on 16 vCPUs (Intel Xeon)"}, {"method": "r²SCAN+D4", "program": "our DFT code", "values": {"volume": 19.19, "a": 10.242}, "minus_measured": {"volume": 0.14, "a": 0.025}, "volume_above_measured_percent": 0.7, "magnetic_order": "ferromagnetic", "vCPU_hours": 0.81, "longest_run": "Our DFT code, r²SCAN+D4 single point with band energies (14 atoms, 6×6×6 k-mesh, bands at 9 k-points, spin-polarised): 67 s on 4 vCPUs (AMD EPYC)"}, {"method": "r²SCAN+rVV10", "program": "our DFT code", "values": {"volume": 19.2, "a": 10.245}, "minus_measured": {"volume": 0.15, "a": 0.028}, "volume_above_measured_percent": 0.8, "magnetic_order": "ferromagnetic", "vCPU_hours": 1.5, "longest_run": "Our DFT code, r²SCAN+rVV10 relaxation (28 atoms, 25 k-points, spin-polarised, 4 steps): 2.0 min on 16 vCPUs (AMD EPYC)"}, {"method": "SCAN", "program": "VASP 6.6.1", "values": {"volume": 19.32, "a": 10.265}, "minus_measured": {"volume": 0.27, "a": 0.048}, "volume_above_measured_percent": 1.4, "magnetic_order": "ferromagnetic"}], "functionals with a Hubbard U": [{"method": "PBE+U", "program": "our DFT code", "values": {"volume": 20.02, "a": 10.388}, "minus_measured": {"volume": 0.97, "a": 0.171}, "volume_above_measured_percent": 5.1, "magnetic_order": "ferromagnetic", "vCPU_hours": 1.4, "longest_run": "Our DFT code, PBE+U relaxation (28 atoms, 108 k-points, spin-polarised, 4 steps): 2.8 min on 16 vCPUs (Intel Xeon)"}], "hybrid functionals": [{"method": "B3LYP", "program": "our DFT code", "values": {"volume": 20.24, "a": 10.427}, "minus_measured": {"volume": 1.19, "a": 0.21}, "volume_above_measured_percent": 6.3, "magnetic_order": "ferromagnetic", "vCPU_hours": 11, "longest_run": "Our DFT code, B3LYP relaxation (28 atoms, 16 k-points, spin-polarised, 5 steps): 14 min on 16 vCPUs (AMD EPYC)"}, {"method": "HSE06", "program": "our DFT code", "values": {"volume": 19.42, "a": 10.283}, "minus_measured": {"volume": 0.37, "a": 0.066}, "volume_above_measured_percent": 2.0, "magnetic_order": "ferromagnetic", "vCPU_hours": 9.0, "longest_run": "Our DFT code, HSE06 relaxation (28 atoms, 16 k-points, spin-polarised, 4 steps): 10 min on 16 vCPUs (AMD EPYC)"}, {"method": "HSE06+D3", "program": "our DFT code", "caution": "Some of these results are doubtful; see the notes after them.", "values": {"volume": 18.66, "a": 10.147}, "minus_measured": {"volume": -0.39, "a": -0.07}, "volume_above_measured_percent": -2.0, "magnetic_order": "ferromagnetic", "vCPU_hours": 9.2, "longest_run": "Our DFT code, HSE06+D3 relaxation (28 atoms, 16 k-points, spin-polarised, 5 steps): 9.4 min on 16 vCPUs (AMD EPYC)"}, {"method": "HSEsol", "program": "our DFT code", "values": {"volume": 18.82, "a": 10.176}, "minus_measured": {"volume": -0.23, "a": -0.041}, "volume_above_measured_percent": -1.2, "magnetic_order": "ferromagnetic", "vCPU_hours": 8.4, "longest_run": "Our DFT code, HSEsol relaxation (28 atoms, 16 k-points, spin-polarised, 4 steps): 9.3 min on 16 vCPUs (AMD EPYC)"}, {"method": "PBE0", "program": "our DFT code", "values": {"volume": 19.39, "a": 10.279}, "minus_measured": {"volume": 0.34, "a": 0.062}, "volume_above_measured_percent": 1.8, "magnetic_order": "ferromagnetic", "vCPU_hours": 9.4, "longest_run": "Our DFT code, PBE0 relaxation (28 atoms, 16 k-points, spin-polarised, 4 steps): 11 min on 16 vCPUs (AMD EPYC)"}, {"method": "r²SCAN0", "program": "our DFT code", "values": {"volume": 19.36, "a": 10.272}, "minus_measured": {"volume": 0.31, "a": 0.055}, "volume_above_measured_percent": 1.6, "magnetic_order": "ferromagnetic", "vCPU_hours": 8.7, "longest_run": "Our DFT code, r²SCAN0 relaxation (28 atoms, 16 k-points, spin-polarised, 4 steps): 9.2 min on 16 vCPUs (AMD EPYC)"}, {"method": "r²SCANh", "program": "our DFT code", "values": {"volume": 19.39, "a": 10.278}, "minus_measured": {"volume": 0.34, "a": 0.061}, "volume_above_measured_percent": 1.8, "magnetic_order": "ferromagnetic", "vCPU_hours": 7.2, "longest_run": "Our DFT code, r²SCANh relaxation (28 atoms, 16 k-points, spin-polarised, 4 steps): 7.4 min on 16 vCPUs (AMD EPYC)"}]}, "without_a_value": [{"methods": ["r²SCAN-L in VASP"], "why": "It gave no result. The electrons settled in another state when the bands were calculated."}], "notes_on_the_results": {"notes_on_several_methods": [{"methods": ["PBE+D3", "revPBE+D3", "r²SCAN+D3", "HSE06+D3"], "note": "D3's coefficients change steeply with this crystal's size, which may have given it a false cell, energy, modulus or magnetic order."}]}}